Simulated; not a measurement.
{"formula": "BaYb2CuO5", "space_group": "Pnma", "property": "cell", "units": {"volume": "Å³ per atom", "a": "Å", "b": "Å", "c": "Å"}, "notes": ["The measured volume is a single paper's, mostly at room temperature, and other papers' can differ from it by 1 or 2%.", "A calculated cell leaves out zero-point and thermal expansion, unless its method names them.", "The starting structure is a measured one from the Crystallography Open Database, with 36 atoms in the primitive cell.", "The ground states with a U are in r²SCAN+U (U = 3 eV on Cu).", "Each ground state has the lowest of a few collinear magnetic orders, which needn't be the real crystal's.", "A method without structure_from relaxed the crystal itself. Its time sums all of its runs on this crystal, with any search of magnetic orders. A method with structure_from starts from that ground state, whose runs its time leaves out, and so does one with relaxed_again_from, which then relaxes the crystal by its own method. Runs on elements and free atoms, which many crystals share, are mostly left out too. Machines differ, so like runs' times can differ severalfold. K-points are counted before symmetry."], "notes_on_several_methods": [{"methods": ["LDA", "BLYP", "PBE", "PBEsol", "revPBE", "RPBE", "PBE+D3", "revPBE+D3"], "note": "The ground state's runs didn't search the filling of the open d or f shell, so a state of lower energy, perhaps with a gap, may have been missed."}], "measured": [{"quantity": "volume", "value": 13.28, "conditions": "at an unlisted temperature", "source": "Salinas-Sanchez et al., Journal of Solid State Chemistry, 1992; COD 1006056"}, {"quantity": "a", "value": 12.065, "conditions": "at an unlisted temperature", "source": "Salinas-Sanchez et al., Journal of Solid State Chemistry, 1992; COD 1006056"}, {"quantity": "b", "value": 5.615, "conditions": "at an unlisted temperature", "source": "Salinas-Sanchez et al., Journal of Solid State Chemistry, 1992; COD 1006056"}, {"quantity": "c", "value": 7.057, "conditions": "at an unlisted temperature", "source": "Salinas-Sanchez et al., Journal of Solid State Chemistry, 1992; COD 1006056"}], "calculated": {"the local density approximation": [{"method": "LDA", "program": "our DFT code", "values": {"volume": 12.55, "a": 11.807, "b": 5.487, "c": 6.971}, "minus_measured": {"volume": -0.73, "a": -0.258, "b": -0.128, "c": -0.086}, "volume_above_measured_percent": -5.5, "magnetic_order": "ferromagnetic", "vCPU_hours": 154, "longest_run": "Our DFT code, LDA single point (36 atoms, 48 k-points, spin-polarised, light settings): 20 min on 16 vCPUs (Intel Xeon)"}], "GGAs": [{"method": "BLYP", "program": "our DFT code", "values": {"volume": 14.4, "a": 12.271, "b": 5.7, "c": 7.412}, "minus_measured": {"volume": 1.12, "a": 0.206, "b": 0.085, "c": 0.355}, "volume_above_measured_percent": 8.4, "magnetic_order": "ferrimagnetic, undecided", "vCPU_hours": 162, "longest_run": "Our DFT code, BLYP relaxation (36 atoms, 180 k-points, spin-polarised, 2 steps): 67 min on 32 vCPUs (Intel Xeon)"}, {"method": "PBE", "program": "our DFT code", "values": {"volume": 13.73, "a": 12.132, "b": 5.634, "c": 7.234}, "minus_measured": {"volume": 0.45, "a": 0.067, "b": 0.019, "c": 0.177}, "volume_above_measured_percent": 3.4, "magnetic_order": "ferrimagnetic, undecided", "vCPU_hours": 148, "longest_run": "Our DFT code, PBE single point (72 atoms, 24 k-points, spin-polarised, light settings): 26 min on 32 vCPUs (Intel Xeon)"}, {"method": "PBEsol", "program": "our DFT code", "notes": ["PBEsol puts Yb's filled 4f levels too high, which narrows the gap of a compound of divalent Yb or closes it, and its volume can be 10% too small."], "values": {"volume": 13.03, "a": 11.944, "b": 5.55, "c": 7.073}, "minus_measured": {"volume": -0.25, "a": -0.121, "b": -0.065, "c": 0.016}, "volume_above_measured_percent": -1.9, "magnetic_order": "ferromagnetic", "vCPU_hours": 129, "longest_run": "Our DFT code, PBEsol single point (36 atoms, 180 k-points, spin-polarised): 38 min on 32 vCPUs (Intel Xeon)"}, {"method": "revPBE", "program": "our DFT code", "values": {"volume": 14.17, "a": 12.227, "b": 5.677, "c": 7.348}, "minus_measured": {"volume": 0.89, "a": 0.162, "b": 0.062, "c": 0.291}, "volume_above_measured_percent": 6.7, "magnetic_order": "ferrimagnetic, undecided", "vCPU_hours": 225, "longest_run": "Our DFT code, revPBE single point (36 atoms, 40 k-points, spin-polarised, light settings): 48 min on 16 vCPUs (Intel Xeon)"}, {"method": "RPBE", "program": "our DFT code", "values": {"volume": 14.33, "a": 12.273, "b": 5.692, "c": 7.387}, "minus_measured": {"volume": 1.05, "a": 0.208, "b": 0.077, "c": 0.33}, "volume_above_measured_percent": 7.9, "magnetic_order": "ferrimagnetic, undecided", "vCPU_hours": 232, "longest_run": "Our DFT code, RPBE relaxation (36 atoms, 180 k-points, spin-polarised, 4 steps): 77 min on 32 vCPUs (AMD EPYC)"}], "GGAs with dispersion forces": [{"method": "PBE+D3", "program": "our DFT code", "values": {"volume": 13.34, "a": 12.033, "b": 5.596, "c": 7.133}, "minus_measured": {"volume": 0.06, "a": -0.032, "b": -0.019, "c": 0.076}, "volume_above_measured_percent": 0.5, "magnetic_order": "ferrimagnetic, undecided", "vCPU_hours": 254, "longest_run": "Our DFT code, PBE+D3 single point (72 atoms, 24 k-points, spin-polarised, light settings): 40 min on 32 vCPUs (AMD EPYC)"}, {"method": "revPBE+D3", "program": "our DFT code", "values": {"volume": 13.38, "a": 12.046, "b": 5.604, "c": 7.133}, "minus_measured": {"volume": 0.1, "a": -0.019, "b": -0.011, "c": 0.076}, "volume_above_measured_percent": 0.7, "magnetic_order": "ferrimagnetic", "vCPU_hours": 210, "longest_run": "Our DFT code, revPBE+D3 single point (72 atoms, 24 k-points, spin-polarised, light settings): 35 min on 32 vCPUs (AMD EPYC)"}], "meta-GGAs": [{"method": "r²SCAN", "program": "our DFT code", "values": {"volume": 13.24, "a": 12.027, "b": 5.596, "c": 7.081}, "minus_measured": {"volume": -0.04, "a": -0.038, "b": -0.019, "c": 0.024}, "volume_above_measured_percent": -0.3, "magnetic_order": "antiferromagnetic, undecided", "vCPU_hours": 219, "longest_run": "Our DFT code, r²SCAN relaxation (36 atoms, 105 k-points, spin-polarised, 9 steps): 52 min on 32 vCPUs (Intel Xeon)"}, {"method": "r²SCAN+D3", "program": "our DFT code", "values": {"volume": 13.08, "a": 11.987, "b": 5.578, "c": 7.044}, "minus_measured": {"volume": -0.2, "a": -0.078, "b": -0.037, "c": -0.013}, "volume_above_measured_percent": -1.5, "magnetic_order": "ferrimagnetic, undecided", "vCPU_hours": 231, "longest_run": "Our DFT code, r²SCAN+D3 single point (36 atoms, 36 k-points, spin-polarised, light settings): 43 min on 16 vCPUs (Intel Xeon)"}, {"method": "r²SCAN+D4", "program": "our DFT code", "values": {"volume": 13.13, "a": 11.998, "b": 5.584, "c": 7.058}, "minus_measured": {"volume": -0.15, "a": -0.067, "b": -0.031, "c": 0.001}, "volume_above_measured_percent": -1.1, "magnetic_order": "ferrimagnetic", "vCPU_hours": 587, "longest_run": "Our DFT code, r²SCAN+D4 relaxation (72 atoms, 108 k-points, spin-polarised, 6 steps): 4.6 h on 16 vCPUs (AMD EPYC)"}, {"method": "r²SCAN+rVV10", "program": "our DFT code", "values": {"volume": 13.07, "a": 11.984, "b": 5.578, "c": 7.038}, "minus_measured": {"volume": -0.21, "a": -0.081, "b": -0.037, "c": -0.019}, "volume_above_measured_percent": -1.6, "magnetic_order": "antiferromagnetic, undecided", "vCPU_hours": 337, "longest_run": "Our DFT code, r²SCAN+rVV10 relaxation (36 atoms, 180 k-points, spin-polarised, 8 steps): 1.7 h on 32 vCPUs (AMD EPYC)"}], "functionals with a Hubbard U": [{"method": "r²SCAN+U", "program": "our DFT code", "values": {"volume": 13.25, "a": 12.041, "b": 5.602, "c": 7.069}, "minus_measured": {"volume": -0.03, "a": -0.024, "b": -0.013, "c": 0.012}, "volume_above_measured_percent": -0.2, "magnetic_order": "antiferromagnetic", "vCPU_hours": 323, "longest_run": "Our DFT code, r²SCAN+U relaxation (72 atoms, 36 k-points, spin-polarised, 5 steps): 90 min on 32 vCPUs (AMD EPYC)"}], "hybrid functionals": [{"method": "B3LYP", "program": "our DFT code", "values": {"volume": 13.74, "a": 12.147, "b": 5.658, "c": 7.199}, "minus_measured": {"volume": 0.46, "a": 0.082, "b": 0.043, "c": 0.142}, "volume_above_measured_percent": 3.5, "magnetic_order": "ferrimagnetic, undecided", "vCPU_hours": 474, "longest_run": "Our DFT code, B3LYP relaxation (36 atoms, 16 k-points, spin-polarised, 8 steps): 2.9 h on 32 vCPUs (Intel Xeon)"}, {"method": "HSE06", "program": "our DFT code", "values": {"volume": 13.27, "a": 12.036, "b": 5.601, "c": 7.087}, "minus_measured": {"volume": -0.01, "a": -0.029, "b": -0.014, "c": 0.03}, "volume_above_measured_percent": -0.1, "magnetic_order": "antiferromagnetic, undecided", "vCPU_hours": 388, "longest_run": "Our DFT code, HSE06 relaxation (36 atoms, 16 k-points, spin-polarised, 7 steps): 79 min on 32 vCPUs (AMD EPYC)"}, {"method": "HSE06+D3", "program": "our DFT code", "values": {"volume": 12.83, "a": 11.924, "b": 5.551, "c": 6.98}, "minus_measured": {"volume": -0.45, "a": -0.141, "b": -0.064, "c": -0.077}, "volume_above_measured_percent": -3.4, "magnetic_order": "ferromagnetic", "vCPU_hours": 487, "longest_run": "Our DFT code, r²SCAN+rVV10 relaxation (36 atoms, 180 k-points, spin-polarised, 8 steps): 1.7 h on 32 vCPUs (AMD EPYC)"}, {"method": "HSEsol", "program": "our DFT code", "values": {"volume": 12.86, "a": 11.924, "b": 5.549, "c": 6.999}, "minus_measured": {"volume": -0.42, "a": -0.141, "b": -0.066, "c": -0.058}, "volume_above_measured_percent": -3.1, "magnetic_order": "ferrimagnetic, undecided", "vCPU_hours": 416, "longest_run": "Our DFT code, HSEsol relaxation (36 atoms, 16 k-points, spin-polarised, 8 steps): 1.9 h on 32 vCPUs (AMD EPYC)"}, {"method": "PBE0", "program": "our DFT code", "values": {"volume": 13.27, "a": 12.038, "b": 5.602, "c": 7.085}, "minus_measured": {"volume": -0.01, "a": -0.027, "b": -0.013, "c": 0.028}, "volume_above_measured_percent": -0.1, "magnetic_order": "ferrimagnetic, undecided", "vCPU_hours": 569, "longest_run": "Our DFT code, PBE0 relaxation (36 atoms, 16 k-points, spin-polarised, 7 steps): 2.1 h on 32 vCPUs (Intel Xeon)"}, {"method": "r²SCANh", "program": "our DFT code", "values": {"volume": 13.16, "a": 12.009, "b": 5.592, "c": 7.055}, "minus_measured": {"volume": -0.12, "a": -0.056, "b": -0.023, "c": -0.002}, "volume_above_measured_percent": -0.9, "magnetic_order": "ferrimagnetic", "vCPU_hours": 464, "longest_run": "Our DFT code, r²SCANh relaxation (36 atoms, 16 k-points, spin-polarised, 9 steps): 2.8 h on 32 vCPUs (Intel Xeon)"}]}, "without_a_value": [{"methods": ["AM05 in VASP", "BEEF-vdW in VASP", "vdW-DF2 in VASP", "rev-vdW-DF2 in VASP", "optB86b-vdW in VASP", "optB88-vdW in VASP", "vdW-DF-cx in VASP", "vdW-DF3-opt2 in VASP", "rVV10 in VASP", "LAK in VASP", "r²SCAN in VASP", "SCAN in VASP", "revTPSS in VASP", "MS2 in VASP"], "why": "It gave no result. It was stopped before it finished."}, {"methods": ["r²SCAN0 in our DFT code"], "why": "It gave no result. The electrons lost their state as the crystal relaxed in r²SCAN0."}, {"methods": ["OFR2 in VASP"], "why": "Our set-up doesn't run it."}, {"methods": ["AFQMC on the volume, on r²SCAN in our DFT code"], "why": "Our set-up doesn't run it: AFQMC isn't set up for Yb, for want of an atomic dataset with which its Hartree–Fock and RPA parts are known to be sound."}]}